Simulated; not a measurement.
{"formula": "Nb3Al", "space_group": "Pm-3n", "property": "stiffness", "units": {"bulk modulus": "GPa"}, "notes": ["Crystals usually soften as they warm, so a modulus that is measured at room temperature tends to lie below the true one at 0 K.", "The starting structure is a calculated one from the Materials Project, with 8 atoms in the primitive cell.", "A method without structure_from relaxed the crystal itself. Its time sums all of its runs on this crystal, with any search of magnetic orders. A method with structure_from starts from that ground state, whose runs its time leaves out, and so does one with relaxed_again_from, which then relaxes the crystal by its own method. Runs on elements and free atoms, which many crystals share, are mostly left out too. Machines differ, so like runs' times can differ severalfold. K-points are counted before symmetry."], "notes_on_several_methods": [{"methods": "all", "note": "Those differ slightly, which adds to the error of any difference between the runs, and can by itself fail a check."}], "measured": [{"quantity": "bulk modulus", "value": 177, "source": "quoted by Sreenivasa Reddy et al., arXiv:1606.00460, 2016"}], "calculated": {"hybrid functionals": [{"method": "HSE06", "program": "dft", "structure_from": "HSE06", "calculation": "small strains in HSE06", "notes": ["The DFT code strained the relaxed crystal in HSE06. Its stresses are corrected for a coarse k-mesh by runs of r²SCAN."], "values": {"bulk modulus": 175}, "minus_measured": {"bulk modulus": -2}, "vCPU_hours": 2.5, "longest_run": "HSE06 relaxation in a fixed cell for the elastic constants (8 atoms, 5×5×5 k-mesh, 5 steps): 4.2 min on 16 vCPUs (Intel Xeon)", "notes_on_the_results": {"notes": ["With 128 k-points on the coarse mesh in place of 125, the bulk and shear moduli are 174 and 18.9 GPa, and single strains' stiffnesses move by up to 8%."]}}, {"method": "HSE06+D3", "program": "dft", "structure_from": "HSE06+D3", "calculation": "small strains in HSE06", "notes": ["The DFT code strained the relaxed crystal in HSE06+D3. Its stresses are corrected for a coarse k-mesh by runs of r²SCAN+rVV10."], "values": {"bulk modulus": 193}, "minus_measured": {"bulk modulus": 16}, "vCPU_hours": 1.5, "longest_run": "HSE06+D3 relaxation in a fixed cell for the elastic constants (8 atoms, 5×5×5 k-mesh, 5 steps): 97 s on 16 vCPUs (AMD EPYC)", "notes_on_the_results": {"notes": ["With 128 k-points on the coarse mesh in place of 125, the bulk and shear moduli are 192 and 33.0 GPa, and single strains' stiffnesses move by up to 8%."]}}, {"method": "HSEsol", "program": "dft", "structure_from": "HSEsol", "calculation": "small strains in a hybrid", "notes": ["The DFT code strained the relaxed crystal in HSEsol. Its stresses are corrected for a coarse k-mesh by runs of r²SCAN."], "values": {"bulk modulus": 183}, "minus_measured": {"bulk modulus": 6}, "vCPU_hours": 3.1, "longest_run": "HSEsol relaxation in a fixed cell for the elastic constants (8 atoms, 5×5×5 k-mesh, 5 steps): 3.4 min on 16 vCPUs (Intel Xeon)", "notes_on_the_results": {"notes": ["With 128 k-points on the coarse mesh in place of 125, the bulk and shear moduli are 182 and 21.5 GPa, and single strains' stiffnesses move by up to 8%."]}}, {"method": "r²SCANh", "program": "dft", "structure_from": "r²SCANh", "calculation": "small strains in a hybrid", "notes": ["The DFT code strained the relaxed crystal in r²SCANh. Its stresses are corrected for a coarse k-mesh by runs of r²SCAN.", "With unscreened exchange a metal's shear constants may be further off."], "values": {"bulk modulus": 173}, "minus_measured": {"bulk modulus": -4}, "vCPU_hours": 2.6, "longest_run": "r²SCANh relaxation in a fixed cell for the elastic constants (8 atoms, 5×5×5 k-mesh, 5 steps): 2.5 min on 16 vCPUs (Intel Xeon)", "notes_on_the_results": {"notes": ["With 128 k-points on the coarse mesh in place of 125, the bulk and shear moduli are 173 and 18.6 GPa, and single strains' stiffnesses move by up to 9%."]}}]}, "without_a_value": [{"methods": ["small strains in a hybrid, on PBE0"], "why": "It ran, and gave no value of this that we count. Its report says: The crystal is mechanically unstable, and has no moduli: the strain ε₆ lowers its energy."}, {"methods": ["small strains in a hybrid, on B3LYP"], "why": "It ran, and gave no value of this that we count. Its report says: There are no elastic constants in B3LYP. A strained cell's energy doesn't fit a stress that is linear in the strain, as happens near an instability. That was in r²SCAN at B3LYP's lattice, where the cells are first relaxed, so none was run in B3LYP."}, {"methods": ["small strains in a hybrid, on r²SCAN0"], "why": "It ran, and gave no value of this that we count. Its report says: There are no reliable elastic constants in r²SCAN0. A strained cell lies 2.2 meV per atom lower than it would if its stress were linear in the strain, so the stresses give no reliable elastic constants. That can happen where a strain lets an open shell's orbitals or spins settle into another state, or where the crystal is near an instability."}]}